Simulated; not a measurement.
{"formula": "ZnS", "space_group": "F-43m", "property": "permittivity and refractive index", "units": {}, "notes": ["A static permittivity can change greatly with temperature where a phonon is soft.", "An index that is measured with visible or near-infrared light lies above its long-wavelength limit, and the more so the nearer the light is to the gap.", "The starting structure is a measured one from the Crystallography Open Database, with 2 atoms in the primitive cell.", "A method without structure_from relaxed the crystal itself. Its time sums all of its runs on this crystal, with any search of magnetic orders. A method with structure_from starts from that ground state, whose runs its time leaves out, and so does one with relaxed_again_from, which then relaxes the crystal by its own method. Runs on elements and free atoms, which many crystals share, are mostly left out too. Machines differ, so like runs' times can differ severalfold. K-points are counted before symmetry."], "caution": "Some of these results are doubtful; see the notes after them.", "measured": [{"quantity": "static permittivity", "value": 8.37, "conditions": "at 300 K", "source": "quoted by Li, Journal of Physical and Chemical Reference Data, 1984"}, {"quantity": "electronic permittivity", "value": 5.13, "source": "quoted by Faghaninia et al., Physical Chemistry Chemical Physics, 2016"}, {"quantity": "refractive index", "value": 2.265, "conditions": "for light of 2,000 nm, by minimum deviation in a prism, on a natural single crystal", "source": "Bond, Journal of Applied Physics, 1965"}], "calculated": {"the local density approximation": [{"method": "LDA", "program": "our DFT code", "structure_from": "LDA", "calculation": "the dielectric response", "qualified_as": {"refractive index": "of the electrons alone, at long wavelengths"}, "caution": "Some of these results are doubtful; see the notes after them.", "values": {"static permittivity": 8.82, "electronic permittivity": 6.18, "refractive index": 2.49}, "minus_measured": {"static permittivity": 0.45, "electronic permittivity": 1.05, "refractive index": 0.23}, "vCPU_hours": 0.012, "longest_run": "Our DFT code, LDA DFPT Γ-point phonons, permittivity and Born charges with their ground state (2 atoms, 7×7×7 k-mesh, 8×8×8 k-mesh for the field's response in a reduced basis): 11 s on 4 vCPUs (Intel Xeon)"}], "GGAs": [{"method": "BLYP", "program": "our DFT code", "structure_from": "BLYP", "calculation": "the dielectric response", "qualified_as": {"refractive index": "of the electrons alone, at long wavelengths"}, "caution": "Some of these results are doubtful; see the notes after them.", "values": {"static permittivity": 10.1, "electronic permittivity": 6.0, "refractive index": 2.45}, "minus_measured": {"static permittivity": 1.7, "electronic permittivity": 0.87, "refractive index": 0.19}, "vCPU_hours": 0.043, "longest_run": "Our DFT code, BLYP DFPT Γ-point phonons, permittivity and Born charges with their ground state (2 atoms, 7×7×7 k-mesh, 8×8×8 k-mesh for the field's response in a reduced basis): 39 s on 4 vCPUs (Intel Xeon)"}, {"method": "PBE", "program": "our DFT code", "structure_from": "PBE", "calculation": "the dielectric response", "qualified_as": {"refractive index": "of the electrons alone, at long wavelengths"}, "caution": "Some of these results are doubtful; see the notes after them.", "values": {"static permittivity": 9.38, "electronic permittivity": 5.95, "refractive index": 2.44}, "minus_measured": {"static permittivity": 1.01, "electronic permittivity": 0.82, "refractive index": 0.17}, "vCPU_hours": 0.04, "longest_run": "Our DFT code, PBE DFPT Γ-point phonons, permittivity and Born charges with their ground state (2 atoms, 7×7×7 k-mesh, 8×8×8 k-mesh for the field's response in a reduced basis): 36 s on 4 vCPUs (Intel Xeon)"}, {"method": "PBEsol", "program": "our DFT code", "structure_from": "PBEsol", "calculation": "the dielectric response", "qualified_as": {"refractive index": "of the electrons alone, at long wavelengths"}, "values": {"static permittivity": 9.0, "electronic permittivity": 6.09, "refractive index": 2.47}, "minus_measured": {"static permittivity": 0.63, "electronic permittivity": 0.96, "refractive index": 0.21}, "vCPU_hours": 0.041, "longest_run": "Our DFT code, PBEsol DFPT Γ-point phonons, permittivity and Born charges with their ground state (2 atoms, 7×7×7 k-mesh, 8×8×8 k-mesh for the field's response in a reduced basis): 37 s on 4 vCPUs (Intel Xeon)"}, {"method": "PBEsol", "program": "our DFT code", "structure_from": "r²SCAN", "calculation": "the electrons' response", "qualified_as": {"electronic permittivity": "on the structure from r²SCAN", "refractive index": "on the structure from r²SCAN, of the electrons alone, at long wavelengths"}, "values": {"electronic permittivity": 6.1, "refractive index": 2.47}, "minus_measured": {"electronic permittivity": 0.97, "refractive index": 0.21}, "vCPU_hours": 0.032, "longest_run": "Our DFT code, PBEsol DFPT permittivity and Born charges with their ground state (2 atoms, 7×7×7 k-mesh, 8×8×8 k-mesh for the field's response in a reduced basis): 24 s on 4 vCPUs (Intel Xeon)"}, {"method": "revPBE", "program": "our DFT code", "structure_from": "revPBE", "calculation": "the dielectric response", "qualified_as": {"refractive index": "of the electrons alone, at long wavelengths"}, "caution": "Some of these results are doubtful; see the notes after them.", "values": {"static permittivity": 9.59, "electronic permittivity": 5.84, "refractive index": 2.42}, "minus_measured": {"static permittivity": 1.22, "electronic permittivity": 0.71, "refractive index": 0.15}, "vCPU_hours": 0.02, "longest_run": "Our DFT code, revPBE DFPT Γ-point phonons, permittivity and Born charges with their ground state (2 atoms, 7×7×7 k-mesh, 8×8×8 k-mesh for the field's response in a reduced basis): 18 s on 4 vCPUs (Intel Xeon)"}, {"method": "RPBE", "program": "our DFT code", "structure_from": "RPBE", "calculation": "the dielectric response", "qualified_as": {"refractive index": "of the electrons alone, at long wavelengths"}, "caution": "Some of these results are doubtful; see the notes after them.", "values": {"static permittivity": 9.68, "electronic permittivity": 5.8, "refractive index": 2.41}, "minus_measured": {"static permittivity": 1.31, "electronic permittivity": 0.67, "refractive index": 0.15}, "vCPU_hours": 0.08, "longest_run": "Our DFT code, RPBE DFPT Γ-point phonons, permittivity and Born charges with their ground state (2 atoms, 7×7×7 k-mesh, 8×8×8 k-mesh for the field's response in a reduced basis): 72 s on 4 vCPUs (Intel Xeon)"}], "GGAs with dispersion forces": [{"method": "PBE+D3", "program": "our DFT code", "structure_from": "PBE+D3", "calculation": "the dielectric response", "qualified_as": {"refractive index": "of the electrons alone, at long wavelengths"}, "caution": "Some of these results are doubtful; see the notes after them.", "values": {"static permittivity": 8.9, "electronic permittivity": 5.93, "refractive index": 2.43}, "minus_measured": {"static permittivity": 0.53, "electronic permittivity": 0.8, "refractive index": 0.17}, "vCPU_hours": 0.027, "longest_run": "Our DFT code, PBE+D3 DFPT Γ-point phonons, permittivity and Born charges with their ground state (2 atoms, 7×7×7 k-mesh, 8×8×8 k-mesh for the field's response in a reduced basis): 24 s on 4 vCPUs (Intel Xeon)"}, {"method": "revPBE+D3", "program": "our DFT code", "structure_from": "revPBE+D3", "calculation": "the dielectric response", "qualified_as": {"refractive index": "of the electrons alone, at long wavelengths"}, "caution": "Some of these results are doubtful; see the notes after them.", "values": {"static permittivity": 8.61, "electronic permittivity": 5.81, "refractive index": 2.41}, "minus_measured": {"static permittivity": 0.24, "electronic permittivity": 0.68, "refractive index": 0.15}, "vCPU_hours": 0.031, "longest_run": "Our DFT code, revPBE+D3 DFPT Γ-point phonons, permittivity and Born charges with their ground state (2 atoms, 7×7×7 k-mesh, 8×8×8 k-mesh for the field's response in a reduced basis): 28 s on 4 vCPUs (Intel Xeon)"}], "meta-GGAs": [{"method": "r²SCAN", "program": "our DFT code", "structure_from": "r²SCAN", "calculation": "the dielectric response", "qualified_as": {"refractive index": "of the electrons alone, at long wavelengths"}, "values": {"static permittivity": 8.52, "electronic permittivity": 5.43, "refractive index": 2.33}, "minus_measured": {"static permittivity": 0.15, "electronic permittivity": 0.3, "refractive index": 0.06}, "vCPU_hours": 0.079, "longest_run": "Our DFT code, r²SCAN DFPT Γ-point phonons, permittivity and Born charges with their ground state (2 atoms, 7×7×7 k-mesh, 8×8×8 k-mesh for the field's response in a reduced basis, 12×12×12 k-mesh for the sum of the electric susceptibility): 71 s on 4 vCPUs (Intel Xeon)"}, {"method": "r²SCAN", "program": "VASP 6.6.1", "structure_from": "r²SCAN", "calculation": "the dielectric response", "qualified_as": {"refractive index": "of the electrons alone, at long wavelengths"}, "notes": ["VASP calculated the response to a field from finite fields, and the vibrations at Γ from displacements in r²SCAN, for the crystal as our DFT code relaxed it."], "values": {"static permittivity": 8.44, "electronic permittivity": 5.33, "refractive index": 2.31}, "minus_measured": {"static permittivity": 0.07, "electronic permittivity": 0.2, "refractive index": 0.04}}, {"method": "r²SCAN", "program": "our DFT code", "structure_from": "r²SCAN+rVV10", "calculation": "the dielectric response", "qualified_as": {"refractive index": "of the electrons alone, at long wavelengths"}, "values": {"electronic permittivity": 5.43, "refractive index": 2.33}, "minus_measured": {"electronic permittivity": 0.3, "refractive index": 0.06}, "vCPU_hours": 0.064, "longest_run": "Our DFT code, r²SCAN DFPT permittivity and Born charges with their ground state (2 atoms, 7×7×7 k-mesh, 8×8×8 k-mesh for the field's response in a reduced basis): 45 s on 4 vCPUs (Intel Xeon)", "time_is_shared_with": ["r²SCAN+rVV10"]}, {"method": "r²SCAN", "program": "our DFT code", "structure_from": "r²SCAN+D4", "calculation": "the dielectric response", "qualified_as": {"refractive index": "of the electrons alone, at long wavelengths"}, "values": {"electronic permittivity": 5.43, "refractive index": 2.33}, "minus_measured": {"electronic permittivity": 0.3, "refractive index": 0.06}, "vCPU_hours": 0.052, "longest_run": "Our DFT code, r²SCAN DFPT permittivity and Born charges with their ground state (2 atoms, 7×7×7 k-mesh, 8×8×8 k-mesh for the field's response in a reduced basis): 42 s on 4 vCPUs (Intel Xeon)", "time_is_shared_with": ["r²SCAN+D4"]}, {"method": "r²SCAN with independent particles and r²SCAN's gap", "program": "our DFT code", "structure_from": "r²SCAN", "calculation": "an absorption spectrum", "values": {"electronic permittivity": 5.63}, "minus_measured": {"electronic permittivity": 0.5}, "vCPU_hours": 0.019, "longest_run": "Our DFT code, r²SCAN single point with independent-particle optics (2 atoms, 432 k-points, 9 empty bands): 11 s on 4 vCPUs (Intel Xeon)", "time_is_shared_with": ["r²SCAN with independent particles and r²SCAN's gap, at 589 nm", "r²SCAN with independent particles and r²SCAN's gap, at long wavelengths"]}, {"method": "r²SCAN with independent particles and r²SCAN's gap, at 589 nm", "program": "our DFT code", "structure_from": "r²SCAN", "calculation": "an absorption spectrum", "qualified_as": {"refractive index": "not at the measured wavelength"}, "values": {"refractive index": 2.5}, "vCPU_hours": 0.019, "longest_run": "Our DFT code, r²SCAN single point with independent-particle optics (2 atoms, 432 k-points, 9 empty bands): 11 s on 4 vCPUs (Intel Xeon)", "time_is_shared_with": ["r²SCAN with independent particles and r²SCAN's gap", "r²SCAN with independent particles and r²SCAN's gap, at long wavelengths"]}, {"method": "r²SCAN with independent particles and r²SCAN's gap, at long wavelengths", "program": "our DFT code", "structure_from": "r²SCAN", "calculation": "an absorption spectrum", "values": {"refractive index": 2.37}, "minus_measured": {"refractive index": 0.1}, "vCPU_hours": 0.019, "longest_run": "Our DFT code, r²SCAN single point with independent-particle optics (2 atoms, 432 k-points, 9 empty bands): 11 s on 4 vCPUs (Intel Xeon)", "time_is_shared_with": ["r²SCAN with independent particles and r²SCAN's gap", "r²SCAN with independent particles and r²SCAN's gap, at 589 nm"]}, {"method": "r²SCAN+D3", "program": "our DFT code", "structure_from": "r²SCAN+D3", "calculation": "the dielectric response", "qualified_as": {"refractive index": "of the electrons alone, at long wavelengths"}, "caution": "Some of these results are doubtful; see the notes after them.", "values": {"static permittivity": 8.35, "electronic permittivity": 5.43, "refractive index": 2.33}, "minus_measured": {"static permittivity": -0.02, "electronic permittivity": 0.3, "refractive index": 0.06}, "vCPU_hours": 0.068, "longest_run": "Our DFT code, r²SCAN+D3 DFPT Γ-point phonons, permittivity and Born charges with their ground state (2 atoms, 7×7×7 k-mesh, 8×8×8 k-mesh for the field's response in a reduced basis): 61 s on 4 vCPUs (Intel Xeon)"}, {"method": "r²SCAN+D4", "program": "our DFT code", "structure_from": "r²SCAN+D4", "calculation": "the dielectric response", "values": {"static permittivity": 8.39}, "minus_measured": {"static permittivity": 0.02}, "vCPU_hours": 0.052, "longest_run": "Our DFT code, r²SCAN DFPT permittivity and Born charges with their ground state (2 atoms, 7×7×7 k-mesh, 8×8×8 k-mesh for the field's response in a reduced basis): 42 s on 4 vCPUs (Intel Xeon)", "time_is_shared_with": ["r²SCAN"]}, {"method": "r²SCAN+rVV10", "program": "our DFT code", "structure_from": "r²SCAN+rVV10", "calculation": "the dielectric response", "values": {"static permittivity": 8.39}, "minus_measured": {"static permittivity": 0.02}, "vCPU_hours": 0.064, "longest_run": "Our DFT code, r²SCAN DFPT permittivity and Born charges with their ground state (2 atoms, 7×7×7 k-mesh, 8×8×8 k-mesh for the field's response in a reduced basis): 45 s on 4 vCPUs (Intel Xeon)", "time_is_shared_with": ["r²SCAN"]}], "hybrid functionals": [{"method": "B3LYP", "program": "our DFT code", "structure_from": "B3LYP", "calculation": "the dielectric response", "qualified_as": {"refractive index": "of the electrons alone, at long wavelengths"}, "caution": "Some of these results are doubtful; see the notes after them.", "values": {"static permittivity": 8.92, "electronic permittivity": 5.21, "refractive index": 2.28}, "minus_measured": {"static permittivity": 0.55, "electronic permittivity": 0.08, "refractive index": 0.01}, "vCPU_hours": 0.66, "longest_run": "Our DFT code, B3LYP DFPT Γ-point phonons with their ground state (2 atoms, 7×7×7 k-mesh): 75 s on 16 vCPUs (Intel Xeon)", "notes_on_the_results": {"notes": ["The field's k-mesh was a little too coarse. So the response is corrected by two thirds of the change that r²SCAN shows from that mesh to a converged one, since HSE06's electronic permittivity changed by about that share in our tests."]}}, {"method": "HSE06", "program": "our DFT code", "structure_from": "HSE06", "calculation": "the dielectric response", "qualified_as": {"refractive index": "of the electrons alone, at long wavelengths"}, "values": {"static permittivity": 8.35, "electronic permittivity": 5.13, "refractive index": 2.27}, "minus_measured": {"static permittivity": -0.02, "electronic permittivity": 0.0, "refractive index": 0.0}, "vCPU_hours": 0.36, "longest_run": "Our DFT code, HSE06 DFPT permittivity and Born charges with their ground state (2 atoms, 5×5×5 k-mesh, 6×6×6 k-mesh for the field's response in a reduced basis, 3×3×3 k-mesh for the exact exchange in that response): 52 s on 16 vCPUs (Intel Xeon)"}, {"method": "HSE06", "program": "our DFT code", "structure_from": "r²SCAN", "calculation": "the electrons' response", "qualified_as": {"electronic permittivity": "on the structure from r²SCAN", "refractive index": "on the structure from r²SCAN, of the electrons alone, at long wavelengths"}, "values": {"electronic permittivity": 5.14, "refractive index": 2.27}, "minus_measured": {"electronic permittivity": 0.01, "refractive index": 0.0}, "vCPU_hours": 0.13, "longest_run": "Our DFT code, HSE06 DFPT permittivity and Born charges with their ground state (2 atoms, 5×5×5 k-mesh, 6×6×6 k-mesh for the field's response in a reduced basis, 4×4×4 k-mesh for the exact exchange in that response): 22 s on 16 vCPUs (Intel Xeon)"}, {"method": "HSE06+D3", "program": "our DFT code", "structure_from": "HSE06+D3", "calculation": "the dielectric response", "qualified_as": {"refractive index": "of the electrons alone, at long wavelengths"}, "values": {"static permittivity": 7.94, "electronic permittivity": 5.15, "refractive index": 2.27}, "minus_measured": {"static permittivity": -0.43, "electronic permittivity": 0.02, "refractive index": 0.0}, "vCPU_hours": 0.39, "longest_run": "Our DFT code, HSE06+D3 DFPT Γ-point phonons with their ground state (2 atoms, 7×7×7 k-mesh): 45 s on 16 vCPUs (Intel Xeon)"}, {"method": "HSEsol", "program": "our DFT code", "structure_from": "HSEsol", "calculation": "the dielectric response", "qualified_as": {"refractive index": "of the electrons alone, at long wavelengths"}, "values": {"static permittivity": 8.13, "electronic permittivity": 5.25, "refractive index": 2.29}, "minus_measured": {"static permittivity": -0.24, "electronic permittivity": 0.12, "refractive index": 0.02}, "vCPU_hours": 0.51, "longest_run": "Our DFT code, HSEsol DFPT Γ-point phonons with their ground state (2 atoms, 7×7×7 k-mesh): 59 s on 16 vCPUs (Intel Xeon)"}, {"method": "PBE0", "program": "our DFT code", "structure_from": "PBE0", "calculation": "the dielectric response", "qualified_as": {"refractive index": "of the electrons alone, at long wavelengths"}, "caution": "Some of these results are doubtful; see the notes after them.", "values": {"static permittivity": 8.3, "electronic permittivity": 5.11, "refractive index": 2.26}, "minus_measured": {"static permittivity": -0.07, "electronic permittivity": -0.02, "refractive index": -0.01}, "vCPU_hours": 0.48, "longest_run": "Our DFT code, PBE0 DFPT permittivity and Born charges with their ground state (2 atoms, 432 k-points): 40 s on 16 vCPUs (Intel Xeon)", "notes_on_the_results": {"notes": ["The field's k-mesh was a little too coarse. So the response is corrected by two thirds of the change that r²SCAN shows from that mesh to a converged one, since HSE06's electronic permittivity changed by about that share in our tests."]}}, {"method": "r²SCAN with independent particles and HSE06's gap", "program": "our DFT code", "structure_from": "r²SCAN", "calculation": "an absorption spectrum", "values": {"electronic permittivity": 5.22}, "minus_measured": {"electronic permittivity": 0.09}, "vCPU_hours": 0.031, "longest_run": "Our DFT code, r²SCAN single point with independent-particle optics (2 atoms, 432 k-points, 9 empty bands): 10 s on 4 vCPUs (Intel Xeon)", "time_is_shared_with": ["r²SCAN with independent particles and HSE06's gap, at 589 nm", "r²SCAN with independent particles and HSE06's gap, at long wavelengths"]}, {"method": "r²SCAN with independent particles and HSE06's gap, at 589 nm", "program": "our DFT code", "structure_from": "r²SCAN", "calculation": "an absorption spectrum", "qualified_as": {"refractive index": "not at the measured wavelength"}, "values": {"refractive index": 2.37}, "vCPU_hours": 0.031, "longest_run": "Our DFT code, r²SCAN single point with independent-particle optics (2 atoms, 432 k-points, 9 empty bands): 10 s on 4 vCPUs (Intel Xeon)", "time_is_shared_with": ["r²SCAN with independent particles and HSE06's gap", "r²SCAN with independent particles and HSE06's gap, at long wavelengths"]}, {"method": "r²SCAN with independent particles and HSE06's gap, at long wavelengths", "program": "our DFT code", "structure_from": "r²SCAN", "calculation": "an absorption spectrum", "values": {"refractive index": 2.28}, "minus_measured": {"refractive index": 0.01}, "vCPU_hours": 0.031, "longest_run": "Our DFT code, r²SCAN single point with independent-particle optics (2 atoms, 432 k-points, 9 empty bands): 10 s on 4 vCPUs (Intel Xeon)", "time_is_shared_with": ["r²SCAN with independent particles and HSE06's gap", "r²SCAN with independent particles and HSE06's gap, at 589 nm"]}, {"method": "r²SCAN0", "program": "our DFT code", "structure_from": "r²SCAN0", "calculation": "the dielectric response", "qualified_as": {"refractive index": "of the electrons alone, at long wavelengths"}, "values": {"static permittivity": 7.95, "electronic permittivity": 4.89, "refractive index": 2.21}, "minus_measured": {"static permittivity": -0.42, "electronic permittivity": -0.24, "refractive index": -0.06}, "vCPU_hours": 0.56, "longest_run": "Our DFT code, r²SCAN0 DFPT Γ-point phonons with their ground state (2 atoms, 7×7×7 k-mesh): 50 s on 16 vCPUs (Intel Xeon)"}, {"method": "r²SCANh", "program": "our DFT code", "structure_from": "r²SCANh", "calculation": "the dielectric response", "qualified_as": {"refractive index": "of the electrons alone, at long wavelengths"}, "caution": "Some of these results are doubtful; see the notes after them.", "values": {"static permittivity": 8.27, "electronic permittivity": 5.19, "refractive index": 2.28}, "minus_measured": {"static permittivity": -0.1, "electronic permittivity": 0.06, "refractive index": 0.01}, "vCPU_hours": 0.83, "longest_run": "Our DFT code, r²SCANh DFPT Γ-point phonons with their ground state (2 atoms, 7×7×7 k-mesh): 74 s on 16 vCPUs (Intel Xeon)", "notes_on_the_results": {"notes": ["The field's k-mesh was a little too coarse. So the response is corrected by two thirds of the change that r²SCAN shows from that mesh to a converged one, since HSE06's electronic permittivity changed by about that share in our tests."]}}], "GW and the Bethe–Salpeter equation": [{"method": "r²SCAN with independent particles and G₀W₀'s gap", "program": "our DFT code", "structure_from": "r²SCAN", "calculation": "an absorption spectrum", "values": {"electronic permittivity": 5.03}, "minus_measured": {"electronic permittivity": -0.1}, "vCPU_hours": 0.44, "longest_run": "Our DFT code, G₀W₀@r²SCAN quasiparticle energies with their ground state (2 atoms, 2×2×2 k-mesh, 1,319 bands, 600 eV screening cutoff): 3.6 min on 4 vCPUs (Intel Xeon)", "time_is_shared_with": ["r²SCAN with independent particles and G₀W₀'s gap, at 589 nm", "r²SCAN with independent particles and G₀W₀'s gap, at long wavelengths"]}, {"method": "r²SCAN with independent particles and G₀W₀'s gap, at 589 nm", "program": "our DFT code", "structure_from": "r²SCAN", "calculation": "an absorption spectrum", "qualified_as": {"refractive index": "not at the measured wavelength"}, "notes": ["A shift to G₀W₀'s gap, with no excitons to draw the absorption back down, tends to make the index and its dispersion too low, most where the gap is wide."], "values": {"refractive index": 2.32}, "vCPU_hours": 0.44, "longest_run": "Our DFT code, G₀W₀@r²SCAN quasiparticle energies with their ground state (2 atoms, 2×2×2 k-mesh, 1,319 bands, 600 eV screening cutoff): 3.6 min on 4 vCPUs (Intel Xeon)", "time_is_shared_with": ["r²SCAN with independent particles and G₀W₀'s gap", "r²SCAN with independent particles and G₀W₀'s gap, at long wavelengths"]}, {"method": "r²SCAN with independent particles and G₀W₀'s gap, at long wavelengths", "program": "our DFT code", "structure_from": "r²SCAN", "calculation": "an absorption spectrum", "notes": ["A shift to G₀W₀'s gap, with no excitons to draw the absorption back down, tends to make the index and its dispersion too low, most where the gap is wide."], "values": {"refractive index": 2.24}, "minus_measured": {"refractive index": -0.02}, "vCPU_hours": 0.44, "longest_run": "Our DFT code, G₀W₀@r²SCAN quasiparticle energies with their ground state (2 atoms, 2×2×2 k-mesh, 1,319 bands, 600 eV screening cutoff): 3.6 min on 4 vCPUs (Intel Xeon)", "time_is_shared_with": ["r²SCAN with independent particles and G₀W₀'s gap", "r²SCAN with independent particles and G₀W₀'s gap, at 589 nm"]}]}, "notes_on_the_results": {"notes_on_several_methods": [{"methods": ["LDA", "BLYP", "PBE", "PBEsol in our DFT code, on the structure from PBEsol", "revPBE", "RPBE", "PBE+D3", "revPBE+D3", "r²SCAN in our DFT code, on the structure from r²SCAN", "r²SCAN+D3"], "note": "The k-mesh may be coarse for the vibrations. It wasn't refined further, since a small error in their forces would change the static permittivity by under 4%."}]}}